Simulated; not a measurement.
{"formula": "Y2Fe14B", "space_group": "P4_2/mnm", "property": "cell", "units": {"volume": "Å³ per atom", "a": "Å", "c": "Å"}, "notes": ["The measured volume is a single paper's, mostly at room temperature, and other papers' can differ from it by 1 or 2%.", "A calculated cell leaves out zero-point and thermal expansion, unless its method names them.", "The starting structure is a measured one from the Crystallography Open Database, with 68 atoms in the primitive cell.", "Each ground state has the lowest of a few collinear magnetic orders, which needn't be the real crystal's.", "A method without structure_from relaxed the crystal itself. Its time sums all of its runs on this crystal, with any search of magnetic orders. A method with structure_from starts from that ground state, whose runs its time leaves out, and so does one with relaxed_again_from, which then relaxes the crystal by its own method. Runs on elements and free atoms, which many crystals share, are mostly left out too. Machines differ, so like runs' times can differ severalfold. K-points are counted before symmetry."], "measured": [{"quantity": "volume", "value": 13.54, "conditions": "at an unlisted temperature", "source": "Journal of the Less Common Metals, 1987; COD 1008997"}, {"quantity": "a", "value": 8.758, "conditions": "at an unlisted temperature", "source": "Journal of the Less Common Metals, 1987; COD 1008997"}, {"quantity": "c", "value": 12.005, "conditions": "at an unlisted temperature", "source": "Journal of the Less Common Metals, 1987; COD 1008997"}], "calculated": {"the local density approximation": [{"method": "LDA", "program": "our DFT code", "values": {"volume": 11.46, "a": 8.248, "c": 11.453}, "minus_measured": {"volume": -2.08, "a": -0.51, "c": -0.552}, "volume_above_measured_percent": -15.4, "magnetic_order": "antiferromagnetic, undecided", "vCPU_hours": 6292, "longest_run": "Our DFT code, LDA single point, with its SCF unconverged (68 atoms, 75 k-points, spin-polarised, light settings): 18 h on 16 vCPUs (Intel Xeon)"}], "GGAs": [{"method": "BLYP", "program": "our DFT code", "values": {"volume": 13.8, "a": 8.828, "c": 12.045}, "minus_measured": {"volume": 0.26, "a": 0.07, "c": 0.04}, "volume_above_measured_percent": 1.9, "magnetic_order": "ferromagnetic", "vCPU_hours": 284, "longest_run": "Our DFT code, BLYP single point, with its SCF unconverged (136 atoms, 18 k-points, spin-polarised, light settings): 2.8 h on 16 vCPUs (AMD EPYC)"}, {"method": "PBE", "program": "our DFT code", "values": {"volume": 13.3, "a": 8.713, "c": 11.912}, "minus_measured": {"volume": -0.24, "a": -0.045, "c": -0.093}, "volume_above_measured_percent": -1.8, "magnetic_order": "ferromagnetic", "vCPU_hours": 418, "longest_run": "Our DFT code, PBE single point, with its SCF unconverged (136 atoms, 18 k-points, spin-polarised, light settings): 3.0 h on 16 vCPUs (AMD EPYC)"}, {"method": "PBEsol", "program": "our DFT code", "values": {"volume": 12.4, "a": 8.488, "c": 11.704}, "minus_measured": {"volume": -1.14, "a": -0.27, "c": -0.301}, "volume_above_measured_percent": -8.4, "magnetic_order": "ferromagnetic", "vCPU_hours": 493, "longest_run": "Our DFT code, PBEsol single point (136 atoms, 18 k-points, spin-polarised, light settings): 6.9 h on 32 vCPUs (AMD EPYC)"}, {"method": "revPBE", "program": "our DFT code", "values": {"volume": 13.63, "a": 8.785, "c": 12.01}, "minus_measured": {"volume": 0.09, "a": 0.027, "c": 0.005}, "volume_above_measured_percent": 0.7, "magnetic_order": "ferromagnetic", "vCPU_hours": 173, "longest_run": "Our DFT code, revPBE single point (68 atoms, 36 k-points, spin-polarised, light settings): 59 min on 16 vCPUs (Intel Xeon)"}, {"method": "RPBE", "program": "our DFT code", "values": {"volume": 13.76, "a": 8.813, "c": 12.045}, "minus_measured": {"volume": 0.22, "a": 0.055, "c": 0.04}, "volume_above_measured_percent": 1.6, "magnetic_order": "ferromagnetic", "vCPU_hours": 182, "longest_run": "Our DFT code, RPBE single point (68 atoms, 36 k-points, spin-polarised, light settings): 40 min on 32 vCPUs (AMD EPYC)"}], "GGAs with dispersion forces": [{"method": "PBE+D3", "program": "our DFT code", "values": {"volume": 12.89, "a": 8.625, "c": 11.779}, "minus_measured": {"volume": -0.65, "a": -0.133, "c": -0.226}, "volume_above_measured_percent": -4.8, "magnetic_order": "ferromagnetic", "vCPU_hours": 291, "longest_run": "Our DFT code, PBE+D3 single point (136 atoms, 18 k-points, spin-polarised, light settings): 2.8 h on 32 vCPUs (AMD EPYC)"}, {"method": "revPBE+D3", "program": "our DFT code", "values": {"volume": 12.87, "a": 8.626, "c": 11.762}, "minus_measured": {"volume": -0.67, "a": -0.132, "c": -0.243}, "volume_above_measured_percent": -5.0, "magnetic_order": "ferromagnetic", "vCPU_hours": 243, "longest_run": "Our DFT code, revPBE+D3 single point, with its SCF unconverged (136 atoms, 18 k-points, spin-polarised, light settings): 2.0 h on 16 vCPUs (AMD EPYC)"}], "meta-GGAs": [{"method": "MS2", "program": "VASP 6.6.1", "notes": ["In our tests on magnetic metals, MS2's runs in VASP on one structure settled in states up to 0.17 eV per atom apart."], "values": {"volume": 13.01, "a": 8.637, "c": 11.855}, "minus_measured": {"volume": -0.53, "a": -0.121, "c": -0.15}, "volume_above_measured_percent": -4.0, "magnetic_order": "ferromagnetic, undecided"}, {"method": "r²SCAN", "program": "our DFT code", "values": {"volume": 13.44, "a": 8.73, "c": 11.988}, "minus_measured": {"volume": -0.1, "a": -0.028, "c": -0.017}, "volume_above_measured_percent": -0.8, "magnetic_order": "ferromagnetic", "vCPU_hours": 848, "longest_run": "Our DFT code, r²SCAN relaxation, unfinished (136 atoms, 32 k-points, spin-polarised): 20 h on 32 vCPUs (AMD EPYC)"}, {"method": "r²SCAN+D3", "program": "our DFT code", "values": {"volume": 13.27, "a": 8.696, "c": 11.93}, "minus_measured": {"volume": -0.27, "a": -0.062, "c": -0.075}, "volume_above_measured_percent": -2.0, "magnetic_order": "ferromagnetic", "vCPU_hours": 37, "longest_run": "Our DFT code, r²SCAN+D3 single point (68 atoms, 36 k-points, spin-polarised, light settings): 20 min on 32 vCPUs (AMD EPYC)"}, {"method": "r²SCAN+D4", "program": "our DFT code", "values": {"volume": 13.33, "a": 8.709, "c": 11.954}, "minus_measured": {"volume": -0.21, "a": -0.049, "c": -0.051}, "volume_above_measured_percent": -1.5, "magnetic_order": "ferromagnetic", "vCPU_hours": 57, "longest_run": "Our DFT code, r²SCAN+D4 single point (68 atoms, 36 k-points, spin-polarised, light settings): 28 min on 32 vCPUs (AMD EPYC)"}, {"method": "r²SCAN+rVV10", "program": "our DFT code", "values": {"volume": 13.3, "a": 8.701, "c": 11.944}, "minus_measured": {"volume": -0.24, "a": -0.057, "c": -0.061}, "volume_above_measured_percent": -1.8, "magnetic_order": "ferromagnetic", "vCPU_hours": 36, "longest_run": "Our DFT code, r²SCAN+rVV10 single point (68 atoms, 36 k-points, spin-polarised, light settings): 17 min on 32 vCPUs (AMD EPYC)"}], "hybrid functionals": [{"method": "B3LYP", "program": "our DFT code", "values": {"volume": 14.3, "a": 8.903, "c": 12.273}, "minus_measured": {"volume": 0.76, "a": 0.145, "c": 0.268}, "volume_above_measured_percent": 5.6, "magnetic_order": "ferromagnetic, undecided", "vCPU_hours": 531, "longest_run": "Our DFT code, B3LYP relaxation (68 atoms, 4 k-points, spin-polarised, 7 steps): 7.8 h on 32 vCPUs (Intel Xeon)"}, {"method": "HSE06", "program": "our DFT code", "values": {"volume": 14.13, "a": 8.865, "c": 12.224}, "minus_measured": {"volume": 0.59, "a": 0.107, "c": 0.219}, "volume_above_measured_percent": 4.3, "magnetic_order": "ferrimagnetic, undecided", "vCPU_hours": 304, "longest_run": "Our DFT code, HSE06 relaxation (68 atoms, 4 k-points, spin-polarised, 7 steps): 3.0 h on 32 vCPUs (Intel Xeon)"}, {"method": "HSE06+D3", "program": "our DFT code", "values": {"volume": 13.59, "a": 8.75, "c": 12.067}, "minus_measured": {"volume": 0.05, "a": -0.008, "c": 0.062}, "volume_above_measured_percent": 0.3, "magnetic_order": "ferromagnetic, undecided", "vCPU_hours": 156, "longest_run": "Our DFT code, HSE06+D3 relaxation (68 atoms, 4 k-points, spin-polarised, 6 steps): 2.3 h on 32 vCPUs (Intel Xeon)"}, {"method": "HSEsol", "program": "our DFT code", "values": {"volume": 13.61, "a": 8.747, "c": 12.093}, "minus_measured": {"volume": 0.07, "a": -0.011, "c": 0.088}, "volume_above_measured_percent": 0.5, "magnetic_order": "ferromagnetic, undecided", "vCPU_hours": 351, "longest_run": "Our DFT code, HSEsol relaxation (68 atoms, 4 k-points, spin-polarised, 6 steps): 3.7 h on 32 vCPUs (AMD EPYC)"}, {"method": "PBE0", "program": "our DFT code", "values": {"volume": 14.07, "a": 8.849, "c": 12.215}, "minus_measured": {"volume": 0.53, "a": 0.091, "c": 0.21}, "volume_above_measured_percent": 3.9, "magnetic_order": "ferromagnetic, undecided", "vCPU_hours": 421, "longest_run": "Our DFT code, PBE0 relaxation (68 atoms, 4 k-points, spin-polarised, 6 steps): 4.7 h on 32 vCPUs (Intel Xeon)"}, {"method": "r²SCAN0", "program": "our DFT code", "values": {"volume": 14.15, "a": 8.866, "c": 12.24}, "minus_measured": {"volume": 0.61, "a": 0.108, "c": 0.235}, "volume_above_measured_percent": 4.5, "magnetic_order": "ferrimagnetic, undecided", "vCPU_hours": 613, "longest_run": "Our DFT code, r²SCAN0 relaxation (68 atoms, 4 k-points, spin-polarised, 9 steps): 6.2 h on 32 vCPUs (AMD EPYC)"}, {"method": "r²SCANh", "program": "our DFT code", "values": {"volume": 13.78, "a": 8.793, "c": 12.122}, "minus_measured": {"volume": 0.24, "a": 0.035, "c": 0.117}, "volume_above_measured_percent": 1.8, "magnetic_order": "ferromagnetic, undecided", "vCPU_hours": 325, "longest_run": "Our DFT code, r²SCANh relaxation (68 atoms, 4 k-points, spin-polarised, 6 steps): 3.1 h on 32 vCPUs (Intel Xeon)"}]}, "without_a_value": [{"methods": ["AM05 in VASP"], "why": "Our set-up doesn't run it."}, {"methods": ["BEEF-vdW in VASP", "vdW-DF2 in VASP", "rev-vdW-DF2 in VASP", "optB86b-vdW in VASP", "vdW-DF-cx in VASP", "vdW-DF3-opt2 in VASP", "rVV10 in VASP", "LAK in VASP", "r²SCAN in VASP", "revTPSS in VASP"], "why": "It gave no result. It was stopped before it finished."}, {"methods": ["optB88-vdW in VASP"], "why": "Our set-up doesn't run it."}, {"methods": ["PBE+U in our DFT code"], "why": "Our set-up doesn't run it: PBE+U's Hubbard U and elements' energies were fitted to oxides, and don't hold in an alloy."}, {"methods": ["SCAN in VASP"], "why": "Our set-up doesn't run it."}, {"methods": ["OFR2 in VASP"], "why": "Our set-up doesn't run it."}]}